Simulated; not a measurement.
{"formula": "CuCrO2", "space_group": "R-3m", "property": "formation and cohesive energy", "units": {"formation energy": "eV per atom", "cohesive energy": "eV per atom"}, "notes": ["A measured enthalpy of formation is usually for about 298 K, and from the elements in their standard states. It includes zero-point motion and the heat that the compound and its elements take up from 0 K, which a calculated formation energy leaves out.", "The measured volume is a single paper's, mostly at room temperature, and other papers' can differ from it by 1 or 2%.", "The starting structure is a measured one from the Crystallography Open Database, with 4 atoms in the primitive cell.", "The ground states with a U are in r²SCAN+U (U = 1 eV on Cr) and PBE+U (U = 2.8 eV on Cr).", "Each ground state has the lowest of a few collinear magnetic orders, which needn't be the real crystal's.", "A method without structure_from relaxed the crystal itself. Its time sums all of its runs on this crystal, with any search of magnetic orders. A method with structure_from starts from that ground state, whose runs its time leaves out, and so does one with relaxed_again_from, which then relaxes the crystal by its own method. Runs on elements and free atoms, which many crystals share, are mostly left out too. Machines differ, so like runs' times can differ severalfold. K-points are counted before symmetry."], "notes_on_several_methods": [{"methods": ["r²SCAN", "r²SCAN+D3", "r²SCAN+D4", "r²SCAN+rVV10", "r²SCAN+U"], "note": "r²SCAN binds monovalent Cu in oxides too weakly against divalent Cu and the metal, by about 0.1 eV for each Cu atom in our test against measurement. So it makes Cu₂O unstable against CuO and Cu, though the real one is stable."}], "measured": [{"quantity": "enthalpy of formation", "value": -1.738, "conditions": "at 298 K, by third-law analysis of emf data, taken here to be of the form with space group R-3m", "source": "assessed by Schorne-Pinto et al., Thermochimica Acta, 2019"}, {"quantity": "cohesive energy", "value": 4.93, "conditions": "as an enthalpy, which we made from the first enthalpy of formation above and the elements' measured enthalpies of atomisation at 298 K", "source": "for the elements, Cox et al., CODATA Key Values for Thermodynamics, 1989; McBride et al., NASA Glenn Coefficients for Calculating Thermodynamic Properties of Individual Species, 2002", "remark": "Vibrations, and the free atoms' spin–orbit coupling, usually put such a value below the cohesive energy that is calculated without them, most of all with light or with heavy elements."}], "calculated": {"the local density approximation": [{"method": "LDA", "program": "our DFT code", "notes": ["Its PAW files were made for PBE, and in tests two programs' LDA formation energies typically differed by 0.01 eV per atom, and by 0.02 in oxides."], "values": {"formation energy": -1.596}, "minus_measured": {"formation energy": 0.142}, "volume_above_measured_percent": -9.7, "magnetic_order": "antiferromagnetic", "vCPU_hours": 1.9, "longest_run": "Our DFT code, LDA relaxation (16 atoms, 120 k-points, spin-polarised, 11 steps): 2.4 min on 16 vCPUs (Intel Xeon)"}], "GGAs": [{"method": "BLYP", "program": "our DFT code", "values": {"formation energy": -1.587}, "minus_measured": {"formation energy": 0.151}, "volume_above_measured_percent": 5.5, "magnetic_order": "antiferromagnetic", "vCPU_hours": 0.6, "longest_run": "Our DFT code, BLYP single point with band energies (16 atoms, 216 k-points, bands at 58 k-points, spin-polarised): 28 s on 16 vCPUs (Intel Xeon)"}, {"method": "PBE", "program": "our DFT code", "values": {"formation energy": -1.424}, "minus_measured": {"formation energy": 0.314}, "volume_above_measured_percent": 1.1, "magnetic_order": "antiferromagnetic", "vCPU_hours": 0.83, "longest_run": "Our DFT code, PBE relaxation (16 atoms, 60 k-points, spin-polarised, 7 steps): 46 s on 16 vCPUs (AMD EPYC)"}, {"method": "PBEsol", "program": "our DFT code", "values": {"formation energy": -1.438}, "minus_measured": {"formation energy": 0.3}, "volume_above_measured_percent": -4.3, "magnetic_order": "antiferromagnetic", "vCPU_hours": 1.1, "longest_run": "Our DFT code, PBEsol relaxation (16 atoms, 60 k-points, spin-polarised, 8 steps): 54 s on 16 vCPUs (AMD EPYC)"}, {"method": "revPBE", "program": "our DFT code", "values": {"formation energy": -1.324}, "minus_measured": {"formation energy": 0.414}, "volume_above_measured_percent": 3.8, "magnetic_order": "antiferromagnetic", "vCPU_hours": 0.75, "longest_run": "Our DFT code, revPBE single point with band energies (16 atoms, 216 k-points, bands at 125 k-points, spin-polarised): 41 s on 16 vCPUs (Intel Xeon)"}, {"method": "RPBE", "program": "our DFT code", "values": {"formation energy": -1.323}, "minus_measured": {"formation energy": 0.415}, "volume_above_measured_percent": 4.8, "magnetic_order": "antiferromagnetic", "vCPU_hours": 1.0, "longest_run": "Our DFT code, RPBE single point with band energies (16 atoms, 216 k-points, bands at 125 k-points, spin-polarised): 86 s on 16 vCPUs (AMD EPYC)"}], "GGAs with dispersion forces": [{"method": "BEEF-vdW", "program": "VASP 6.6.1", "values": {"formation energy": -1.484}, "minus_measured": {"formation energy": 0.254}, "volume_above_measured_percent": 4.1, "magnetic_order": "antiferromagnetic"}, {"method": "optB86b-vdW", "program": "VASP 6.6.1", "values": {"formation energy": -1.559}, "minus_measured": {"formation energy": 0.179}, "volume_above_measured_percent": -1.4, "magnetic_order": "antiferromagnetic"}, {"method": "optB88-vdW", "program": "VASP 6.6.1", "values": {"formation energy": -1.657}, "minus_measured": {"formation energy": 0.081}, "volume_above_measured_percent": 0.3, "magnetic_order": "antiferromagnetic"}, {"method": "PBE+D3", "program": "our DFT code", "values": {"formation energy": -1.399}, "minus_measured": {"formation energy": 0.339}, "volume_above_measured_percent": -1.7, "magnetic_order": "antiferromagnetic", "vCPU_hours": 1.5, "longest_run": "Our DFT code, PBE+D3 relaxation (16 atoms, 60 k-points, spin-polarised, 7 steps): 65 s on 16 vCPUs (AMD EPYC)"}, {"method": "rev-vdW-DF2", "program": "VASP 6.6.1", "values": {"formation energy": -1.553}, "minus_measured": {"formation energy": 0.185}, "volume_above_measured_percent": -1.0, "magnetic_order": "antiferromagnetic"}, {"method": "revPBE+D3", "program": "our DFT code", "values": {"formation energy": -1.281}, "minus_measured": {"formation energy": 0.457}, "volume_above_measured_percent": -1.9, "magnetic_order": "antiferromagnetic", "vCPU_hours": 0.54, "longest_run": "Our DFT code, revPBE+D3 single point with band energies (16 atoms, 400 k-points, bands at 117 k-points, spin-polarised): 29 s on 16 vCPUs (AMD EPYC)"}, {"method": "rVV10", "program": "VASP 6.6.1", "values": {"formation energy": -1.6}, "minus_measured": {"formation energy": 0.138}, "volume_above_measured_percent": 2.5, "magnetic_order": "antiferromagnetic"}, {"method": "vdW-DF-cx", "program": "VASP 6.6.1", "values": {"formation energy": -1.497}, "minus_measured": {"formation energy": 0.241}, "volume_above_measured_percent": -2.9, "magnetic_order": "antiferromagnetic"}, {"method": "vdW-DF2", "program": "VASP 6.6.1", "values": {"formation energy": -1.769}, "minus_measured": {"formation energy": -0.031}, "volume_above_measured_percent": 8.2, "magnetic_order": "antiferromagnetic"}, {"method": "vdW-DF3-opt2", "program": "VASP 6.6.1", "values": {"formation energy": -1.578}, "minus_measured": {"formation energy": 0.16}, "volume_above_measured_percent": -1.6, "magnetic_order": "antiferromagnetic"}], "meta-GGAs": [{"method": "LAK", "program": "VASP 6.6.1", "values": {"formation energy": -1.885}, "minus_measured": {"formation energy": -0.147}, "volume_above_measured_percent": 4.5, "magnetic_order": "ferromagnetic, undecided"}, {"method": "MS2", "program": "VASP 6.6.1", "values": {"formation energy": -1.647}, "minus_measured": {"formation energy": 0.091}, "volume_above_measured_percent": -1.1, "magnetic_order": "antiferromagnetic"}, {"method": "revTPSS", "program": "VASP 6.6.1", "notes": ["In our tests this functional took one or more elements, which it isn't run on, to energies that seem too low by over 0.1 eV per atom. A compound could do the same."], "values": {"formation energy": -1.42}, "minus_measured": {"formation energy": 0.318}, "volume_above_measured_percent": -1.6, "magnetic_order": "antiferromagnetic"}, {"method": "r²SCAN", "program": "our DFT code", "values": {"formation energy": -1.762, "cohesive energy": 5.03}, "minus_measured": {"formation energy": -0.024, "cohesive energy": 0.1}, "volume_above_measured_percent": -0.8, "magnetic_order": "antiferromagnetic", "vCPU_hours": 1.3, "longest_run": "Our DFT code, r²SCAN single point with band energies (16 atoms, 400 k-points, bands at 72 k-points, spin-polarised): 86 s on 16 vCPUs (Intel Xeon)"}, {"method": "r²SCAN", "program": "VASP 6.6.1", "values": {"formation energy": -1.774, "cohesive energy": 5.02}, "minus_measured": {"formation energy": -0.036, "cohesive energy": 0.09}, "volume_above_measured_percent": -0.8, "magnetic_order": "antiferromagnetic"}, {"method": "r²SCAN+D3", "program": "our DFT code", "values": {"formation energy": -1.755}, "minus_measured": {"formation energy": -0.017}, "volume_above_measured_percent": -1.9, "magnetic_order": "antiferromagnetic", "vCPU_hours": 0.96, "longest_run": "Our DFT code, r²SCAN+D3 single point (16 atoms, 400 k-points, spin-polarised): 45 s on 16 vCPUs (AMD EPYC)"}, {"method": "r²SCAN+D4", "program": "our DFT code", "values": {"formation energy": -1.803}, "minus_measured": {"formation energy": -0.065}, "volume_above_measured_percent": -1.9, "magnetic_order": "antiferromagnetic", "vCPU_hours": 1.3, "longest_run": "Our DFT code, r²SCAN+D4 single point with band energies (16 atoms, 400 k-points, bands at 128 k-points, spin-polarised): 66 s on 16 vCPUs (AMD EPYC)"}, {"method": "r²SCAN+rVV10", "program": "our DFT code", "values": {"formation energy": -1.793, "cohesive energy": 5.19}, "minus_measured": {"formation energy": -0.055, "cohesive energy": 0.26}, "volume_above_measured_percent": -1.9, "magnetic_order": "antiferromagnetic", "vCPU_hours": 1.5, "longest_run": "Our DFT code, r²SCAN+rVV10 single point with band energies (16 atoms, 400 k-points, bands at 128 k-points, spin-polarised): 1.9 min on 16 vCPUs (AMD EPYC)"}, {"method": "SCAN", "program": "VASP 6.6.1", "values": {"formation energy": -1.823}, "minus_measured": {"formation energy": -0.085}, "volume_above_measured_percent": -1.2, "magnetic_order": "antiferromagnetic"}], "functionals with a Hubbard U": [{"method": "PBE+U", "program": "our DFT code", "is_fitted_to_such_measurements": true, "notes": ["The reference energies of O₂, F₂, Cl₂ and each metal with a U, and most values of U, were fitted to measured formation enthalpies, which may have included this crystal's."], "values": {"formation energy": -1.737}, "minus_measured": {"formation energy": 0.001}, "volume_above_measured_percent": 4.2, "magnetic_order": "antiferromagnetic", "vCPU_hours": 0.39, "longest_run": "Our DFT code, PBE+U single point (16 atoms, 64 k-points, spin-polarised, light settings): 32 s on 4 vCPUs (Intel Xeon)"}, {"method": "r²SCAN+U", "program": "our DFT code", "is_fitted_to_such_measurements": true, "notes": ["The reference energies of O₂, F₂, Cl₂ and each metal with a U, and most values of U, were fitted to measured formation enthalpies, which may have included this crystal's."], "values": {"formation energy": -1.745}, "minus_measured": {"formation energy": -0.007}, "volume_above_measured_percent": -0.1, "magnetic_order": "antiferromagnetic", "vCPU_hours": 0.83, "longest_run": "Our DFT code, r²SCAN+U relaxation (8 atoms, 100 k-points, spin-polarised, 8 steps): 37 s on 16 vCPUs (AMD EPYC)"}], "hybrid functionals": [{"method": "B3LYP", "program": "our DFT code", "values": {"formation energy": -1.861}, "minus_measured": {"formation energy": -0.123}, "volume_above_measured_percent": 3.3, "magnetic_order": "antiferromagnetic", "vCPU_hours": 8.1, "longest_run": "Our DFT code, B3LYP relaxation (16 atoms, 64 k-points, spin-polarised, 6 steps): 12 min on 16 vCPUs (AMD EPYC)"}, {"method": "HSE06", "program": "our DFT code", "values": {"formation energy": -1.719}, "minus_measured": {"formation energy": 0.019}, "volume_above_measured_percent": 0.2, "magnetic_order": "antiferromagnetic", "vCPU_hours": 8.2, "longest_run": "Our DFT code, HSE06 relaxation (16 atoms, 64 k-points, spin-polarised, 5 steps): 9.6 min on 16 vCPUs (AMD EPYC)"}, {"method": "HSE06+D3", "program": "our DFT code", "values": {"formation energy": -1.686}, "minus_measured": {"formation energy": 0.052}, "volume_above_measured_percent": -2.4, "magnetic_order": "antiferromagnetic", "vCPU_hours": 7.2, "longest_run": "Our DFT code, HSE06+D3 relaxation (16 atoms, 64 k-points, spin-polarised, 4 steps): 7.5 min on 16 vCPUs (AMD EPYC)"}, {"method": "HSEsol", "program": "our DFT code", "values": {"formation energy": -1.773}, "minus_measured": {"formation energy": -0.035}, "volume_above_measured_percent": -2.9, "magnetic_order": "antiferromagnetic", "vCPU_hours": 8.8, "longest_run": "Our DFT code, HSEsol relaxation (16 atoms, 64 k-points, spin-polarised, 5 steps): 9.8 min on 16 vCPUs (AMD EPYC)"}, {"method": "PBE0", "program": "our DFT code", "values": {"formation energy": -1.73}, "minus_measured": {"formation energy": 0.008}, "volume_above_measured_percent": 0.2, "magnetic_order": "antiferromagnetic", "vCPU_hours": 8.0, "longest_run": "Our DFT code, PBE0 relaxation (16 atoms, 64 k-points, spin-polarised, 5 steps): 10 min on 16 vCPUs (AMD EPYC)"}, {"method": "r²SCAN0", "program": "our DFT code", "values": {"formation energy": -1.918}, "minus_measured": {"formation energy": -0.18}, "volume_above_measured_percent": -1.1, "magnetic_order": "antiferromagnetic", "vCPU_hours": 8.1, "longest_run": "Our DFT code, r²SCAN0 relaxation (16 atoms, 64 k-points, spin-polarised, 5 steps): 9.5 min on 16 vCPUs (AMD EPYC)"}, {"method": "r²SCANh", "program": "our DFT code", "values": {"formation energy": -1.834}, "minus_measured": {"formation energy": -0.096}, "volume_above_measured_percent": -0.8, "magnetic_order": "antiferromagnetic", "vCPU_hours": 7.1, "longest_run": "Our DFT code, r²SCANh relaxation (16 atoms, 64 k-points, spin-polarised, 4 steps): 7.3 min on 16 vCPUs (AMD EPYC)"}]}, "without_a_value": [{"methods": ["AM05 in VASP"], "why": "It ran, and gave no value of this that we count. Its report says: Elemental O couldn't be calculated in AM05, so there is no formation energy."}, {"methods": ["OFR2 in VASP"], "why": "Our set-up doesn't run it."}, {"methods": ["r²SCAN-L in VASP"], "why": "Our set-up doesn't run it."}]}